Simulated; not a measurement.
{"formula": "Rb2CuCl4", "space_group": "Cmce", "property": "cell", "units": {"volume": "Å³ per atom", "a": "Å", "b": "Å", "c": "Å"}, "notes": ["The measured volume is a single paper's, mostly at room temperature, and other papers' can differ from it by 1 or 2%.", "A calculated cell leaves out zero-point and thermal expansion, unless its method names them.", "The starting structure is a measured one from the Crystallography Open Database, with 14 atoms in the primitive cell.", "The ground states with a U are in r²SCAN+U+rVV10 (U = 3 eV on Cu).", "Each ground state has the lowest of a few collinear magnetic orders, which needn't be the real crystal's.", "A method without structure_from relaxed the crystal itself. Its time sums all of its runs on this crystal, with any search of magnetic orders. A method with structure_from starts from that ground state, whose runs its time leaves out, and so does one with relaxed_again_from, which then relaxes the crystal by its own method. Runs on elements and free atoms, which many crystals share, are mostly left out too. Machines differ, so like runs' times can differ severalfold. K-points are counted before symmetry."], "measured": [{"quantity": "volume", "value": 28.7, "conditions": "at an unlisted temperature", "source": "Witteveen et al., Materials Research Bulletin 9, 345, 1974; COD 1528214"}, {"quantity": "a", "value": 15.534, "conditions": "at an unlisted temperature", "source": "Witteveen et al., Materials Research Bulletin 9, 345, 1974; COD 1528214"}, {"quantity": "b", "value": 7.197, "conditions": "at an unlisted temperature", "source": "Witteveen et al., Materials Research Bulletin 9, 345, 1974; COD 1528214"}, {"quantity": "c", "value": 7.187, "conditions": "at an unlisted temperature", "source": "Witteveen et al., Materials Research Bulletin 9, 345, 1974; COD 1528214"}], "calculated": {"the local density approximation": [{"method": "LDA", "program": "our DFT code", "notes": ["The ground state's runs didn't search the filling of the open d or f shell, so a state of lower energy, perhaps with a gap, may have been missed."], "values": {"volume": 24.67}, "minus_measured": {"volume": -4.03}, "volume_above_measured_percent": -14.0, "magnetic_order": "antiferromagnetic, undecided", "vCPU_hours": 3.7, "longest_run": "Our DFT code, LDA relaxation (28 atoms, 60 k-points, spin-polarised, 7 steps): 2.2 min on 16 vCPUs (Intel Xeon)", "notes_on_the_results": {"notes": ["Its relaxed structure has space group I4/mmm."]}}], "GGAs": [{"method": "AM05", "program": "VASP 6.6.1", "values": {"volume": 29.15, "a": 15.65, "b": 7.221, "c": 7.223}, "minus_measured": {"volume": 0.45, "a": 0.116, "b": 0.024, "c": 0.036}, "volume_above_measured_percent": 1.6, "magnetic_order": "ferromagnetic, undecided"}, {"method": "BLYP", "program": "our DFT code", "values": {"volume": 32.7, "a": 15.95, "b": 7.577, "c": 7.577}, "minus_measured": {"volume": 4.0, "a": 0.416, "b": 0.38, "c": 0.39}, "volume_above_measured_percent": 14.0, "magnetic_order": "ferromagnetic, undecided", "vCPU_hours": 0.59, "longest_run": "Our DFT code, BLYP single point (28 atoms, 18 k-points, spin-polarised, light settings): 27 s on 4 vCPUs (Intel Xeon)"}, {"method": "PBE", "program": "our DFT code", "values": {"volume": 30.23, "a": 15.761, "b": 7.329, "c": 7.329}, "minus_measured": {"volume": 1.53, "a": 0.227, "b": 0.132, "c": 0.142}, "volume_above_measured_percent": 5.4, "magnetic_order": "antiferromagnetic, undecided", "vCPU_hours": 0.82, "longest_run": "Our DFT code, PBE single point with band energies (28 atoms, 48 k-points, bands at 57 k-points, spin-polarised): 38 s on 16 vCPUs (AMD EPYC)"}, {"method": "PBEsol", "program": "our DFT code", "values": {"volume": 27.36, "a": 15.523, "b": 7.024, "c": 7.025}, "minus_measured": {"volume": -1.34, "a": -0.011, "b": -0.173, "c": -0.162}, "volume_above_measured_percent": -4.7, "magnetic_order": "antiferromagnetic", "vCPU_hours": 1.7, "longest_run": "Our DFT code, PBEsol single point with band energies (28 atoms, 144 k-points, bands at 50 k-points, spin-polarised): 84 s on 16 vCPUs (AMD EPYC)"}, {"method": "revPBE", "program": "our DFT code", "values": {"volume": 33.45, "a": 16.005, "b": 7.65, "c": 7.65}, "minus_measured": {"volume": 4.75, "a": 0.471, "b": 0.453, "c": 0.463}, "volume_above_measured_percent": 16.6, "magnetic_order": "ferromagnetic, undecided", "vCPU_hours": 0.85, "longest_run": "Our DFT code, revPBE single point (28 atoms, 24 k-points, spin-polarised, light settings): 49 s on 4 vCPUs (Intel Xeon)"}, {"method": "RPBE", "program": "our DFT code", "values": {"volume": 34.17, "a": 16.054, "b": 7.719, "c": 7.719}, "minus_measured": {"volume": 5.47, "a": 0.52, "b": 0.522, "c": 0.532}, "volume_above_measured_percent": 19.1, "magnetic_order": "ferromagnetic, undecided", "vCPU_hours": 0.8, "longest_run": "Our DFT code, RPBE single point (14 atoms, 192 k-points, spin-polarised): 29 s on 16 vCPUs (Intel Xeon)"}], "GGAs with dispersion forces": [{"method": "BEEF-vdW", "program": "VASP 6.6.1", "values": {"volume": 31.16, "a": 16.006, "b": 7.384, "c": 7.382}, "minus_measured": {"volume": 2.46, "a": 0.472, "b": 0.187, "c": 0.195}, "volume_above_measured_percent": 8.6, "magnetic_order": "ferromagnetic, undecided"}, {"method": "optB86b-vdW", "program": "VASP 6.6.1", "values": {"volume": 27.6, "a": 15.687, "b": 7.019, "c": 7.019}, "minus_measured": {"volume": -1.1, "a": 0.153, "b": -0.178, "c": -0.168}, "volume_above_measured_percent": -3.8, "magnetic_order": "antiferromagnetic"}, {"method": "optB88-vdW", "program": "VASP 6.6.1", "notes": ["The ground state's runs didn't search the filling of the open d or f shell, so a state of lower energy, perhaps with a gap, may have been missed."], "values": {"volume": 28.05, "a": 15.714, "b": 7.07, "c": 7.071}, "minus_measured": {"volume": -0.65, "a": 0.18, "b": -0.127, "c": -0.116}, "volume_above_measured_percent": -2.2, "magnetic_order": "ferromagnetic, undecided"}, {"method": "PBE+D3", "program": "our DFT code", "values": {"volume": 28.09, "a": 15.64, "b": 7.091, "c": 7.091}, "minus_measured": {"volume": -0.61, "a": 0.106, "b": -0.106, "c": -0.096}, "volume_above_measured_percent": -2.1, "magnetic_order": "antiferromagnetic, undecided", "vCPU_hours": 2.9, "longest_run": "Our DFT code, PBE+D3 single point with band energies (28 atoms, 96 k-points, bands at 70 k-points, spin-polarised): 3.0 min on 16 vCPUs (Intel Xeon)"}, {"method": "rev-vdW-DF2", "program": "VASP 6.6.1", "values": {"volume": 27.79, "a": 15.689, "b": 7.042, "c": 7.043}, "minus_measured": {"volume": -0.91, "a": 0.155, "b": -0.155, "c": -0.144}, "volume_above_measured_percent": -3.1, "magnetic_order": "antiferromagnetic"}, {"method": "revPBE+D3", "program": "our DFT code", "values": {"volume": 28.71, "a": 15.786, "b": 7.136, "c": 7.136}, "minus_measured": {"volume": 0.01, "a": 0.252, "b": -0.061, "c": -0.051}, "volume_above_measured_percent": 0.0, "magnetic_order": "antiferromagnetic, undecided", "vCPU_hours": 1.1, "longest_run": "Our DFT code, revPBE+D3 single point with band energies (28 atoms, 60 k-points, bands at 71 k-points, spin-polarised): 59 s on 16 vCPUs (Intel Xeon)"}, {"method": "rVV10", "program": "VASP 6.6.1", "notes": ["The ground state's runs didn't search the filling of the open d or f shell, so a state of lower energy, perhaps with a gap, may have been missed."], "values": {"volume": 28.15, "a": 15.693, "b": 7.087, "c": 7.088}, "minus_measured": {"volume": -0.55, "a": 0.159, "b": -0.11, "c": -0.099}, "volume_above_measured_percent": -1.9, "magnetic_order": "ferromagnetic, undecided"}, {"method": "vdW-DF-cx", "program": "VASP 6.6.1", "values": {"volume": 27.63, "a": 15.688, "b": 7.022, "c": 7.022}, "minus_measured": {"volume": -1.07, "a": 0.154, "b": -0.175, "c": -0.165}, "volume_above_measured_percent": -3.7, "magnetic_order": "antiferromagnetic"}, {"method": "vdW-DF2", "program": "VASP 6.6.1", "values": {"volume": 30.43, "a": 16.017, "b": 7.294, "c": 7.292}, "minus_measured": {"volume": 1.73, "a": 0.483, "b": 0.097, "c": 0.105}, "volume_above_measured_percent": 6.0, "magnetic_order": "ferromagnetic, undecided"}, {"method": "vdW-DF3-opt2", "program": "VASP 6.6.1", "values": {"volume": 27.32, "a": 15.642, "b": 6.993, "c": 6.993}, "minus_measured": {"volume": -1.38, "a": 0.108, "b": -0.204, "c": -0.194}, "volume_above_measured_percent": -4.8, "magnetic_order": "antiferromagnetic"}], "meta-GGAs": [{"method": "LAK", "program": "VASP 6.6.1", "values": {"volume": 28.63, "a": 15.615, "b": 7.166, "c": 7.163}, "minus_measured": {"volume": -0.07, "a": 0.081, "b": -0.031, "c": -0.024}, "volume_above_measured_percent": -0.2, "magnetic_order": "ferromagnetic, undecided"}, {"method": "MS2", "program": "VASP 6.6.1", "values": {"volume": 28.63, "a": 15.565, "b": 7.177, "c": 7.176}, "minus_measured": {"volume": -0.07, "a": 0.031, "b": -0.02, "c": -0.011}, "volume_above_measured_percent": -0.2, "magnetic_order": "ferromagnetic, undecided"}, {"method": "revTPSS", "program": "VASP 6.6.1", "values": {"volume": 29.04, "a": 15.791, "b": 7.176, "c": 7.175}, "minus_measured": {"volume": 0.34, "a": 0.257, "b": -0.021, "c": -0.012}, "volume_above_measured_percent": 1.2, "magnetic_order": "ferromagnetic, undecided"}, {"method": "r²SCAN", "program": "our DFT code", "values": {"volume": 28.59, "a": 15.665, "b": 7.148, "c": 7.148}, "minus_measured": {"volume": -0.11, "a": 0.131, "b": -0.049, "c": -0.039}, "volume_above_measured_percent": -0.4, "magnetic_order": "ferromagnetic, undecided", "vCPU_hours": 1.4, "longest_run": "Our DFT code, r²SCAN single point (56 atoms, 16 k-points, spin-polarised, light settings): 98 s on 16 vCPUs (AMD EPYC)"}, {"method": "r²SCAN", "program": "VASP 6.6.1", "values": {"volume": 28.58, "a": 15.664, "b": 7.146, "c": 7.149}, "minus_measured": {"volume": -0.12, "a": 0.13, "b": -0.051, "c": -0.038}, "volume_above_measured_percent": -0.4, "magnetic_order": "ferromagnetic, undecided"}, {"method": "r²SCAN+D3", "program": "our DFT code", "values": {"volume": 27.7, "a": 15.583, "b": 7.055, "c": 7.055}, "minus_measured": {"volume": -1.0, "a": 0.049, "b": -0.142, "c": -0.132}, "volume_above_measured_percent": -3.5, "magnetic_order": "ferromagnetic, undecided", "vCPU_hours": 1.4, "longest_run": "Our DFT code, r²SCAN+D3 single point (56 atoms, 16 k-points, spin-polarised, light settings): 57 s on 16 vCPUs (Intel Xeon)"}, {"method": "r²SCAN+D4", "program": "our DFT code", "values": {"volume": 28.08, "a": 15.625, "b": 7.093, "c": 7.093}, "minus_measured": {"volume": -0.62, "a": 0.091, "b": -0.104, "c": -0.094}, "volume_above_measured_percent": -2.2, "magnetic_order": "ferromagnetic, undecided", "vCPU_hours": 1.5, "longest_run": "Our DFT code, r²SCAN+D4 single point (56 atoms, 16 k-points, spin-polarised, light settings): 56 s on 16 vCPUs (Intel Xeon)"}, {"method": "r²SCAN+rVV10", "program": "our DFT code", "values": {"volume": 27.52, "a": 15.575, "b": 7.033, "c": 7.034}, "minus_measured": {"volume": -1.18, "a": 0.041, "b": -0.164, "c": -0.153}, "volume_above_measured_percent": -4.1, "magnetic_order": "ferromagnetic, undecided", "vCPU_hours": 1.3, "longest_run": "Our DFT code, r²SCAN+rVV10 single point (28 atoms, 24 k-points, spin-polarised, light settings): 29 s on 16 vCPUs (AMD EPYC)"}, {"method": "r²SCAN+rVV10, at 300 K with vibrations", "program": "Our DFT code; the learned potential PET-OMat", "structure_from": "r²SCAN+rVV10", "calculation": "quasi-harmonic phonons", "magnetic_order_of_its_ground_state": "ferromagnetic, undecided", "notes": ["Learned potentials only chose its wavevectors and screened its stability."], "values": {"volume": 28.43}, "details": {"volume": "and 27.52 without them"}, "minus_measured": {"volume": -0.27}, "vCPU_hours": 33, "longest_run": "Our DFT code, r²SCAN+rVV10 single point (28 atoms, 80 k-points, spin-polarised): 3.4 min on 16 vCPUs (Intel Xeon)"}], "functionals with a Hubbard U": [{"method": "r²SCAN+U+rVV10", "program": "our DFT code", "values": {"volume": 27.71, "a": 15.555, "b": 7.063, "c": 7.063}, "minus_measured": {"volume": -0.99, "a": 0.021, "b": -0.134, "c": -0.124}, "volume_above_measured_percent": -3.4, "magnetic_order": "ferromagnetic, undecided", "vCPU_hours": 1.5, "longest_run": "Our DFT code, r²SCAN+U+rVV10 search for the lowest filling of the orbitals (14 atoms, 15 k-points, spin-polarised, light settings): 2.9 min on 4 vCPUs (AMD EPYC)"}], "hybrid functionals": [{"method": "B3LYP", "program": "our DFT code", "values": {"volume": 31.61, "a": 15.758, "b": 7.495, "c": 7.495}, "minus_measured": {"volume": 2.91, "a": 0.224, "b": 0.298, "c": 0.308}, "volume_above_measured_percent": 10.2, "magnetic_order": "ferromagnetic, undecided", "vCPU_hours": 7.5, "longest_run": "Our DFT code, B3LYP single point (28 atoms, 12 k-points, spin-polarised): 5.5 min on 32 vCPUs (Intel Xeon)"}, {"method": "HSE06", "program": "our DFT code", "values": {"volume": 29.92, "a": 15.628, "b": 7.321, "c": 7.321}, "minus_measured": {"volume": 1.22, "a": 0.094, "b": 0.124, "c": 0.134}, "volume_above_measured_percent": 4.3, "magnetic_order": "ferromagnetic, undecided", "vCPU_hours": 8.0, "longest_run": "Our DFT code, HSE06 single point (28 atoms, 12 k-points, spin-polarised): 6.3 min on 32 vCPUs (Intel Xeon)"}, {"method": "HSE06+D3", "program": "our DFT code", "values": {"volume": 27.48, "a": 15.424, "b": 7.063, "c": 7.063}, "minus_measured": {"volume": -1.22, "a": -0.11, "b": -0.134, "c": -0.124}, "volume_above_measured_percent": -4.2, "magnetic_order": "ferromagnetic, undecided", "vCPU_hours": 7.4, "longest_run": "Our DFT code, HSE06+D3 single point (28 atoms, 18 k-points, spin-polarised): 5.2 min on 32 vCPUs (AMD EPYC)"}, {"method": "HSEsol", "program": "our DFT code", "values": {"volume": 27.93, "a": 15.441, "b": 7.116, "c": 7.116}, "minus_measured": {"volume": -0.77, "a": -0.093, "b": -0.081, "c": -0.071}, "volume_above_measured_percent": -2.7, "magnetic_order": "ferromagnetic, undecided", "vCPU_hours": 16, "longest_run": "Our DFT code, HSEsol relaxation (28 atoms, 12 k-points, spin-polarised, 4 steps): 9.1 min on 32 vCPUs (AMD EPYC)"}, {"method": "PBE0", "program": "our DFT code", "values": {"volume": 29.83, "a": 15.616, "b": 7.314, "c": 7.314}, "minus_measured": {"volume": 1.13, "a": 0.082, "b": 0.117, "c": 0.127}, "volume_above_measured_percent": 4.0, "magnetic_order": "ferromagnetic, undecided", "vCPU_hours": 5.8, "longest_run": "Our DFT code, PBE0 single point (28 atoms, 12 k-points, spin-polarised): 3.8 min on 32 vCPUs (AMD EPYC)"}, {"method": "r²SCAN0", "program": "our DFT code", "values": {"volume": 28.62, "a": 15.626, "b": 7.162, "c": 7.162}, "minus_measured": {"volume": -0.08, "a": 0.092, "b": -0.035, "c": -0.025}, "volume_above_measured_percent": -0.3, "magnetic_order": "ferromagnetic, undecided", "vCPU_hours": 7.8, "longest_run": "Our DFT code, r²SCAN0 single point (28 atoms, 12 k-points, spin-polarised): 6.5 min on 32 vCPUs (AMD EPYC)"}, {"method": "r²SCANh", "program": "our DFT code", "values": {"volume": 28.64, "a": 15.639, "b": 7.16, "c": 7.16}, "minus_measured": {"volume": -0.06, "a": 0.105, "b": -0.037, "c": -0.027}, "volume_above_measured_percent": -0.2, "magnetic_order": "ferromagnetic, undecided", "vCPU_hours": 5.5, "longest_run": "Our DFT code, r²SCANh single point (28 atoms, 12 k-points, spin-polarised): 2.8 min on 32 vCPUs (AMD EPYC)"}]}, "without_a_value": [{"methods": ["SCAN in VASP"], "why": "Our set-up doesn't run it."}, {"methods": ["OFR2 in VASP"], "why": "Our set-up doesn't run it."}, {"methods": ["AFQMC on the volume"], "why": "Our set-up doesn't run it: As it's set up here, AFQMC walks closed shells at one k-point, so it takes only an insulator without moments, and this crystal isn't one."}]}